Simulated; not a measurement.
{"formula": "NdGaO3", "space_group": "Pnma", "property": "cell", "units": {"volume": "Å³ per atom", "a": "Å", "b": "Å", "c": "Å"}, "notes": ["The measured volume is a single paper's, mostly at room temperature, and other papers' can differ from it by 1 or 2%.", "A calculated cell leaves out zero-point and thermal expansion, unless its method names them.", "The starting structure is a measured one from the Crystallography Open Database, with 20 atoms in the primitive cell.", "Our PAW files hold the 4f electrons of Nd in the core, as those of a trivalent ion, so its 4f moments and levels are left out unless a method treats that shell by name.", "A method without structure_from relaxed the crystal itself. Its time sums all of its runs on this crystal, with any search of magnetic orders. A method with structure_from starts from that ground state, whose runs its time leaves out, and so does one with relaxed_again_from, which then relaxes the crystal by its own method. Runs on elements and free atoms, which many crystals share, are mostly left out too. Machines differ, so like runs' times can differ severalfold. K-points are counted before symmetry."], "measured": [{"quantity": "volume", "value": 11.44, "conditions": "at an unlisted temperature", "source": "Vasylechko et al., Journal of Alloys and Compounds 297, 46, 2000; COD 1522094"}, {"quantity": "a", "value": 5.495, "conditions": "at an unlisted temperature", "source": "Vasylechko et al., Journal of Alloys and Compounds 297, 46, 2000; COD 1522094"}, {"quantity": "b", "value": 7.687, "conditions": "at an unlisted temperature", "source": "Vasylechko et al., Journal of Alloys and Compounds 297, 46, 2000; COD 1522094"}, {"quantity": "c", "value": 5.418, "conditions": "at an unlisted temperature", "source": "Vasylechko et al., Journal of Alloys and Compounds 297, 46, 2000; COD 1522094"}], "calculated": {"the local density approximation": [{"method": "LDA", "program": "our DFT code", "values": {"volume": 11.18, "a": 5.462, "b": 7.628, "c": 5.365}, "minus_measured": {"volume": -0.26, "a": -0.033, "b": -0.059, "c": -0.053}, "volume_above_measured_percent": -2.3, "vCPU_hours": 0.13, "longest_run": "Our DFT code, LDA relaxation (20 atoms, 36 k-points, 7 steps): 47 s on 4 vCPUs (Intel Xeon)"}], "GGAs": [{"method": "AM05", "program": "VASP 6.6.1", "values": {"volume": 11.56, "a": 5.544, "b": 7.711, "c": 5.408}, "minus_measured": {"volume": 0.12, "a": 0.049, "b": 0.024, "c": -0.01}, "volume_above_measured_percent": 1.0}, {"method": "BLYP", "program": "our DFT code", "values": {"volume": 12.42, "a": 5.707, "b": 7.881, "c": 5.524}, "minus_measured": {"volume": 0.98, "a": 0.212, "b": 0.194, "c": 0.106}, "volume_above_measured_percent": 8.6, "vCPU_hours": 0.12, "longest_run": "Our DFT code, BLYP relaxation (20 atoms, 36 k-points, 9 steps): 42 s on 4 vCPUs (AMD EPYC)"}, {"method": "PBE", "program": "our DFT code", "values": {"volume": 11.99, "a": 5.619, "b": 7.802, "c": 5.47}, "minus_measured": {"volume": 0.55, "a": 0.124, "b": 0.115, "c": 0.052}, "volume_above_measured_percent": 4.8, "vCPU_hours": 0.12, "longest_run": "Our DFT code, PBE relaxation (20 atoms, 36 k-points, 7 steps): 31 s on 4 vCPUs (AMD EPYC)"}, {"method": "PBEsol", "program": "our DFT code", "values": {"volume": 11.52, "a": 5.53, "b": 7.703, "c": 5.411}, "minus_measured": {"volume": 0.08, "a": 0.035, "b": 0.016, "c": -0.007}, "volume_above_measured_percent": 0.7, "vCPU_hours": 0.11, "longest_run": "Our DFT code, PBEsol relaxation (20 atoms, 36 k-points, 5 steps): 36 s on 4 vCPUs (Intel Xeon)"}, {"method": "revPBE", "program": "our DFT code", "values": {"volume": 12.23, "a": 5.665, "b": 7.854, "c": 5.499}, "minus_measured": {"volume": 0.79, "a": 0.17, "b": 0.167, "c": 0.081}, "volume_above_measured_percent": 6.9, "vCPU_hours": 0.16, "longest_run": "Our DFT code, revPBE relaxation (20 atoms, 36 k-points, 7 steps): 53 s on 4 vCPUs (Intel Xeon)"}, {"method": "RPBE", "program": "our DFT code", "values": {"volume": 12.33, "a": 5.682, "b": 7.874, "c": 5.51}, "minus_measured": {"volume": 0.89, "a": 0.187, "b": 0.187, "c": 0.092}, "volume_above_measured_percent": 7.7, "vCPU_hours": 0.18, "longest_run": "Our DFT code, RPBE relaxation (20 atoms, 36 k-points, 8 steps): 61 s on 4 vCPUs (Intel Xeon)"}], "GGAs with dispersion forces": [{"method": "BEEF-vdW", "program": "VASP 6.6.1", "values": {"volume": 12.12, "a": 5.637, "b": 7.831, "c": 5.49}, "minus_measured": {"volume": 0.68, "a": 0.142, "b": 0.144, "c": 0.072}, "volume_above_measured_percent": 5.9}, {"method": "optB86b-vdW", "program": "VASP 6.6.1", "values": {"volume": 11.73, "a": 5.563, "b": 7.75, "c": 5.442}, "minus_measured": {"volume": 0.29, "a": 0.068, "b": 0.063, "c": 0.024}, "volume_above_measured_percent": 2.5}, {"method": "optB88-vdW", "program": "VASP 6.6.1", "values": {"volume": 11.87, "a": 5.59, "b": 7.777, "c": 5.461}, "minus_measured": {"volume": 0.43, "a": 0.095, "b": 0.09, "c": 0.043}, "volume_above_measured_percent": 3.7}, {"method": "PBE+D3", "program": "our DFT code", "values": {"volume": 11.75, "a": 5.57, "b": 7.754, "c": 5.442}, "minus_measured": {"volume": 0.31, "a": 0.075, "b": 0.067, "c": 0.024}, "volume_above_measured_percent": 2.7, "vCPU_hours": 0.13, "longest_run": "Our DFT code, PBE+D3 relaxation (20 atoms, 36 k-points, 6 steps): 29 s on 4 vCPUs (AMD EPYC)"}, {"method": "rev-vdW-DF2", "program": "VASP 6.6.1", "values": {"volume": 11.76, "a": 5.571, "b": 7.755, "c": 5.444}, "minus_measured": {"volume": 0.32, "a": 0.076, "b": 0.068, "c": 0.026}, "volume_above_measured_percent": 2.8}, {"method": "revPBE+D3", "program": "our DFT code", "values": {"volume": 11.76, "a": 5.57, "b": 7.758, "c": 5.444}, "minus_measured": {"volume": 0.32, "a": 0.075, "b": 0.071, "c": 0.026}, "volume_above_measured_percent": 2.8, "vCPU_hours": 0.11, "longest_run": "Our DFT code, revPBE+D3 single point with band energies (20 atoms, 36 k-points, bands at 71 k-points): 27 s on 4 vCPUs (Intel Xeon)"}, {"method": "rVV10", "program": "VASP 6.6.1", "values": {"volume": 12.17, "a": 5.646, "b": 7.837, "c": 5.503}, "minus_measured": {"volume": 0.73, "a": 0.151, "b": 0.15, "c": 0.085}, "volume_above_measured_percent": 6.4}, {"method": "vdW-DF-cx", "program": "VASP 6.6.1", "values": {"volume": 11.6, "a": 5.539, "b": 7.723, "c": 5.425}, "minus_measured": {"volume": 0.16, "a": 0.044, "b": 0.036, "c": 0.007}, "volume_above_measured_percent": 1.4}, {"method": "vdW-DF2", "program": "VASP 6.6.1", "values": {"volume": 12.71, "a": 5.747, "b": 7.944, "c": 5.569}, "minus_measured": {"volume": 1.27, "a": 0.252, "b": 0.257, "c": 0.151}, "volume_above_measured_percent": 11.1}, {"method": "vdW-DF3-opt2", "program": "VASP 6.6.1", "values": {"volume": 11.71, "a": 5.561, "b": 7.744, "c": 5.438}, "minus_measured": {"volume": 0.27, "a": 0.066, "b": 0.057, "c": 0.02}, "volume_above_measured_percent": 2.3}], "meta-GGAs": [{"method": "LAK", "program": "VASP 6.6.1", "values": {"volume": 11.92, "a": 5.576, "b": 7.802, "c": 5.481}, "minus_measured": {"volume": 0.48, "a": 0.081, "b": 0.115, "c": 0.063}, "volume_above_measured_percent": 4.2}, {"method": "MS2", "program": "VASP 6.6.1", "values": {"volume": 11.53, "a": 5.516, "b": 7.723, "c": 5.413}, "minus_measured": {"volume": 0.09, "a": 0.021, "b": 0.036, "c": -0.005}, "volume_above_measured_percent": 0.8}, {"method": "revTPSS", "program": "VASP 6.6.1", "values": {"volume": 11.68, "a": 5.54, "b": 7.747, "c": 5.442}, "minus_measured": {"volume": 0.24, "a": 0.045, "b": 0.06, "c": 0.024}, "volume_above_measured_percent": 2.1}, {"method": "r²SCAN", "program": "our DFT code", "values": {"volume": 11.57, "a": 5.516, "b": 7.721, "c": 5.433}, "minus_measured": {"volume": 0.13, "a": 0.021, "b": 0.034, "c": 0.015}, "volume_above_measured_percent": 1.1, "vCPU_hours": 0.093, "longest_run": "Our DFT code, r²SCAN single point (20 atoms, 36 k-points, spin-polarised): 21 s on 4 vCPUs (Intel Xeon)"}, {"method": "r²SCAN", "program": "VASP 6.6.1", "values": {"volume": 11.61, "a": 5.527, "b": 7.731, "c": 5.434}, "minus_measured": {"volume": 0.17, "a": 0.032, "b": 0.044, "c": 0.016}, "volume_above_measured_percent": 1.5}, {"method": "r²SCAN+D3", "program": "our DFT code", "values": {"volume": 11.47, "a": 5.494, "b": 7.699, "c": 5.422}, "minus_measured": {"volume": 0.03, "a": -0.001, "b": 0.012, "c": 0.004}, "volume_above_measured_percent": 0.2, "vCPU_hours": 0.15, "longest_run": "Our DFT code, r²SCAN+D3 relaxation (20 atoms, 36 k-points, 5 steps): 19 s on 4 vCPUs (AMD EPYC)"}, {"method": "r²SCAN+D4", "program": "our DFT code", "values": {"volume": 11.48, "a": 5.499, "b": 7.702, "c": 5.423}, "minus_measured": {"volume": 0.04, "a": 0.004, "b": 0.015, "c": 0.005}, "volume_above_measured_percent": 0.4, "vCPU_hours": 0.16, "longest_run": "Our DFT code, r²SCAN+D4 single point (20 atoms, 36 k-points, spin-polarised): 29 s on 4 vCPUs (AMD EPYC)"}, {"method": "r²SCAN+rVV10", "program": "our DFT code", "values": {"volume": 11.46, "a": 5.491, "b": 7.699, "c": 5.423}, "minus_measured": {"volume": 0.02, "a": -0.004, "b": 0.012, "c": 0.005}, "volume_above_measured_percent": 0.2, "vCPU_hours": 0.22, "longest_run": "Our DFT code, r²SCAN+rVV10 single point (20 atoms, 36 k-points, spin-polarised): 21 s on 4 vCPUs (Intel Xeon)"}, {"method": "SCAN", "program": "VASP 6.6.1", "values": {"volume": 11.54, "a": 5.513, "b": 7.715, "c": 5.426}, "minus_measured": {"volume": 0.1, "a": 0.018, "b": 0.028, "c": 0.008}, "volume_above_measured_percent": 0.8}], "hybrid functionals": [{"method": "B3LYP", "program": "our DFT code", "values": {"volume": 11.93, "a": 5.608, "b": 7.786, "c": 5.466}, "minus_measured": {"volume": 0.49, "a": 0.113, "b": 0.099, "c": 0.048}, "volume_above_measured_percent": 4.3, "vCPU_hours": 1.1, "longest_run": "Our DFT code, B3LYP relaxation (20 atoms, 18 k-points, 6 steps): 2.9 min on 16 vCPUs (AMD EPYC)"}, {"method": "HSE06", "program": "our DFT code", "values": {"volume": 11.55, "a": 5.533, "b": 7.712, "c": 5.415}, "minus_measured": {"volume": 0.11, "a": 0.038, "b": 0.025, "c": -0.003}, "volume_above_measured_percent": 1.0, "vCPU_hours": 1.1, "longest_run": "Our DFT code, HSE06 relaxation (20 atoms, 18 k-points, 6 steps): 3.0 min on 16 vCPUs (Intel Xeon)"}, {"method": "HSE06+D3", "program": "our DFT code", "values": {"volume": 11.26, "a": 5.472, "b": 7.647, "c": 5.383}, "minus_measured": {"volume": -0.18, "a": -0.023, "b": -0.04, "c": -0.035}, "volume_above_measured_percent": -1.6, "vCPU_hours": 1.9, "longest_run": "Our DFT code, HSE06+D3 relaxation (20 atoms, 18 k-points, 6 steps): 5.6 min on 16 vCPUs (AMD EPYC)"}, {"method": "HSEsol", "program": "our DFT code", "values": {"volume": 11.26, "a": 5.477, "b": 7.643, "c": 5.379}, "minus_measured": {"volume": -0.18, "a": -0.018, "b": -0.044, "c": -0.039}, "volume_above_measured_percent": -1.6, "vCPU_hours": 1.2, "longest_run": "Our DFT code, HSEsol relaxation (20 atoms, 18 k-points, 6 steps): 3.2 min on 16 vCPUs (Intel Xeon)"}, {"method": "PBE0", "program": "our DFT code", "values": {"volume": 11.55, "a": 5.531, "b": 7.711, "c": 5.417}, "minus_measured": {"volume": 0.11, "a": 0.036, "b": 0.024, "c": -0.001}, "volume_above_measured_percent": 0.9, "vCPU_hours": 1.4, "longest_run": "Our DFT code, PBE0 relaxation (20 atoms, 18 k-points, 6 steps): 3.5 min on 16 vCPUs (Intel Xeon)"}, {"method": "r²SCAN0", "program": "our DFT code", "values": {"volume": 11.35, "a": 5.477, "b": 7.668, "c": 5.403}, "minus_measured": {"volume": -0.09, "a": -0.018, "b": -0.019, "c": -0.015}, "volume_above_measured_percent": -0.8, "vCPU_hours": 1.1, "longest_run": "Our DFT code, r²SCAN0 relaxation (20 atoms, 18 k-points, 6 steps): 3.1 min on 16 vCPUs (Intel Xeon)"}, {"method": "r²SCANh", "program": "our DFT code", "values": {"volume": 11.48, "a": 5.5, "b": 7.699, "c": 5.421}, "minus_measured": {"volume": 0.04, "a": 0.005, "b": 0.012, "c": 0.003}, "volume_above_measured_percent": 0.3, "vCPU_hours": 1.0, "longest_run": "Our DFT code, r²SCANh relaxation (20 atoms, 18 k-points, 6 steps): 2.2 min on 16 vCPUs (Intel Xeon)"}]}, "without_a_value": [{"methods": ["r²SCAN-L in VASP"], "why": "Our set-up doesn't run it."}, {"methods": ["OFR2 in VASP"], "why": "Our set-up doesn't run it."}]}